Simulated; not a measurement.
{"formula": "LiClO4", "space_group": "Pnma", "property": "formation and cohesive energy", "units": {"formation energy": "eV per atom", "cohesive energy": "eV per atom"}, "notes": ["A measured enthalpy of formation is usually for about 298 K, and from the elements in their standard states. It includes zero-point motion and the heat that the compound and its elements take up from 0 K, which a calculated formation energy leaves out.", "The measured volume is a single paper's, mostly at room temperature, and other papers' can differ from it by 1 or 2%.", "The starting structure is a measured one from the Crystallography Open Database, with 24 atoms in the primitive cell.", "A method without structure_from relaxed the crystal itself. Its time sums all of its runs on this crystal, with any search of magnetic orders. A method with structure_from starts from that ground state, whose runs its time leaves out, and so does one with relaxed_again_from, which then relaxes the crystal by its own method. Runs on elements and free atoms, which many crystals share, are mostly left out too. Machines differ, so like runs' times can differ severalfold. K-points are counted before symmetry."], "measured": [{"quantity": "enthalpy of formation", "value": -0.657, "conditions": "at 298 K, by solution calorimetry, taken here to be of the form with space group Pnma", "source": "Gilliland and Johnson, Journal of Research of the National Bureau of Standards Section A: Physics and Chemistry, 1961"}, {"quantity": "cohesive energy", "value": 2.86, "conditions": "as an enthalpy, which we made from the first enthalpy of formation above and the elements' measured enthalpies of atomisation at 298 K", "source": "for the elements, Cox et al., CODATA Key Values for Thermodynamics, 1989", "remark": "Vibrations, and the free atoms' spin–orbit coupling, usually put such a value below the cohesive energy that is calculated without them, most of all with light or with heavy elements."}], "calculated": {"learned potentials": [{"method": "MACE-MPA-0 (a learned potential that was trained on PBE), at its own relaxed structure and not DFT's", "program": "UPET 0.3.1; MACE 0.3.16; ASE 3.30", "values": {"formation energy": -0.474}, "minus_measured": {"formation energy": 0.183}, "vCPU_hours": 0.45, "longest_run": "The learned potentials MACE-MPA-0, PET-MAD, PET-OMat and PET-OMATPES, relaxation in each (24 atoms): 70 s on 4 vCPUs (AMD EPYC)", "time_is_shared_with": ["PET-MAD", "PET-OMATPES", "PET-OMat"]}, {"method": "PET-MAD (a learned potential that was trained on r²SCAN), at its own relaxed structure and not DFT's", "program": "UPET 0.3.1; MACE 0.3.16; ASE 3.30", "values": {"formation energy": -0.643}, "minus_measured": {"formation energy": 0.014}, "vCPU_hours": 0.45, "longest_run": "The learned potentials MACE-MPA-0, PET-MAD, PET-OMat and PET-OMATPES, relaxation in each (24 atoms): 70 s on 4 vCPUs (AMD EPYC)", "time_is_shared_with": ["PET-OMATPES", "PET-OMat", "MACE-MPA-0"]}, {"method": "PET-OMat (a learned potential that was trained on PBE), at its own relaxed structure and not DFT's", "program": "UPET 0.3.1; MACE 0.3.16; ASE 3.30", "values": {"formation energy": -0.542}, "minus_measured": {"formation energy": 0.115}, "vCPU_hours": 0.45, "longest_run": "The learned potentials MACE-MPA-0, PET-MAD, PET-OMat and PET-OMATPES, relaxation in each (24 atoms): 70 s on 4 vCPUs (AMD EPYC)", "time_is_shared_with": ["PET-MAD", "PET-OMATPES", "MACE-MPA-0"]}, {"method": "PET-OMATPES (a learned potential that was trained on r²SCAN), at its own relaxed structure and not DFT's", "program": "UPET 0.3.1; MACE 0.3.16; ASE 3.30", "values": {"formation energy": -0.62}, "minus_measured": {"formation energy": 0.037}, "vCPU_hours": 0.45, "longest_run": "The learned potentials MACE-MPA-0, PET-MAD, PET-OMat and PET-OMATPES, relaxation in each (24 atoms): 70 s on 4 vCPUs (AMD EPYC)", "time_is_shared_with": ["PET-MAD", "PET-OMat", "MACE-MPA-0"]}], "the local density approximation": [{"method": "LDA", "program": "our DFT code", "notes": ["Its PAW files were made for PBE, and in tests two programs' LDA formation energies typically differed by 0.01 eV per atom, and by 0.02 in oxides."], "values": {"formation energy": -0.944}, "minus_measured": {"formation energy": -0.287}, "volume_above_measured_percent": -9.5, "vCPU_hours": 0.21, "longest_run": "Our DFT code, LDA single point (24 atoms, 144 k-points): 29 s on 4 vCPUs (Intel Xeon)"}], "GGAs": [{"method": "BLYP", "program": "our DFT code", "values": {"formation energy": -0.438}, "minus_measured": {"formation energy": 0.219}, "volume_above_measured_percent": 9.7, "vCPU_hours": 0.15, "longest_run": "Our DFT code, BLYP relaxation (24 atoms, 36 k-points, 9 steps): 31 s on 4 vCPUs (Intel Xeon)"}, {"method": "PBE", "program": "VASP 6.6.1", "values": {"formation energy": -0.542}, "minus_measured": {"formation energy": 0.115}, "volume_above_measured_percent": 6.3}, {"method": "PBE", "program": "our DFT code", "values": {"formation energy": -0.555}, "minus_measured": {"formation energy": 0.102}, "volume_above_measured_percent": 6.1, "vCPU_hours": 0.18, "longest_run": "Our DFT code, PBE single point (24 atoms, 120 k-points): 25 s on 4 vCPUs (Intel Xeon)"}, {"method": "PBEsol", "program": "our DFT code", "values": {"formation energy": -0.687}, "minus_measured": {"formation energy": -0.03}, "volume_above_measured_percent": -0.2, "vCPU_hours": 0.18, "longest_run": "Our DFT code, PBEsol single point (24 atoms, 144 k-points): 26 s on 4 vCPUs (Intel Xeon)"}, {"method": "PBEsol", "program": "VASP 6.6.1", "values": {"formation energy": -0.662}, "minus_measured": {"formation energy": -0.005}, "volume_above_measured_percent": -0.1}, {"method": "revPBE", "program": "our DFT code", "values": {"formation energy": -0.409}, "minus_measured": {"formation energy": 0.248}, "volume_above_measured_percent": 16.4, "vCPU_hours": 0.18, "longest_run": "Our DFT code, revPBE relaxation (24 atoms, 36 k-points, 9 steps): 31 s on 4 vCPUs (Intel Xeon)"}, {"method": "RPBE", "program": "our DFT code", "values": {"formation energy": -0.406}, "minus_measured": {"formation energy": 0.251}, "volume_above_measured_percent": 17.2, "vCPU_hours": 0.23, "longest_run": "Our DFT code, RPBE relaxation (24 atoms, 36 k-points, 9 steps): 33 s on 4 vCPUs (Intel Xeon)"}], "GGAs with dispersion forces": [{"method": "BEEF-vdW", "program": "VASP 6.6.1", "values": {"formation energy": -0.529}, "minus_measured": {"formation energy": 0.128}, "volume_above_measured_percent": 6.2}, {"method": "optB86b-vdW", "program": "VASP 6.6.1", "values": {"formation energy": -0.66}, "minus_measured": {"formation energy": -0.003}, "volume_above_measured_percent": -1.8}, {"method": "optB88-vdW", "program": "VASP 6.6.1", "values": {"formation energy": -0.653}, "minus_measured": {"formation energy": 0.004}, "volume_above_measured_percent": -2.1}, {"method": "PBE+D3", "program": "our DFT code", "values": {"formation energy": -0.628}, "minus_measured": {"formation energy": 0.029}, "volume_above_measured_percent": -0.4, "vCPU_hours": 0.21, "longest_run": "Our DFT code, PBE+D3 single point (24 atoms, 144 k-points): 31 s on 4 vCPUs (Intel Xeon)"}, {"method": "rev-vdW-DF2", "program": "VASP 6.6.1", "values": {"formation energy": -0.634}, "minus_measured": {"formation energy": 0.023}, "volume_above_measured_percent": -1.1}, {"method": "revPBE+D3", "program": "our DFT code", "values": {"formation energy": -0.541}, "minus_measured": {"formation energy": 0.116}, "volume_above_measured_percent": 0.8, "vCPU_hours": 0.14, "longest_run": "Our DFT code, revPBE+D3 single point (24 atoms, 144 k-points): 28 s on 4 vCPUs (Intel Xeon)"}, {"method": "rVV10", "program": "VASP 6.6.1", "values": {"formation energy": -0.618}, "minus_measured": {"formation energy": 0.039}, "volume_above_measured_percent": -2.2}, {"method": "vdW-DF-cx", "program": "VASP 6.6.1", "values": {"formation energy": -0.637}, "minus_measured": {"formation energy": 0.02}, "volume_above_measured_percent": 0.3}, {"method": "vdW-DF2", "program": "VASP 6.6.1", "values": {"formation energy": -0.527}, "minus_measured": {"formation energy": 0.13}, "volume_above_measured_percent": 2.7}, {"method": "vdW-DF3-opt2", "program": "VASP 6.6.1", "values": {"formation energy": -0.672}, "minus_measured": {"formation energy": -0.015}, "volume_above_measured_percent": -2.7}, {"method": "BEEF-vdW, with its ensemble's spread", "program": "VASP 6.6.1", "relaxed_again_from": "r²SCAN", "uncertainty_of_the_calculation": {"formation energy": 0.11}, "values": {"formation energy": -0.529}, "minus_measured": {"formation energy": 0.128}}], "meta-GGAs": [{"method": "LAK", "program": "VASP 6.6.1", "values": {"formation energy": -0.654}, "minus_measured": {"formation energy": 0.003}, "volume_above_measured_percent": -4.3}, {"method": "MS2", "program": "VASP 6.6.1", "values": {"formation energy": -0.521}, "minus_measured": {"formation energy": 0.136}, "volume_above_measured_percent": -1.2}, {"method": "r²SCAN", "program": "our DFT code", "values": {"formation energy": -0.646, "cohesive energy": 3.02}, "minus_measured": {"formation energy": 0.011, "cohesive energy": 0.16}, "volume_above_measured_percent": -2.1, "vCPU_hours": 0.19, "longest_run": "Our DFT code, r²SCAN single point (24 atoms, 36 k-points, spin-polarised): 18 s on 4 vCPUs (AMD EPYC)"}, {"method": "r²SCAN", "program": "VASP 6.6.1", "values": {"formation energy": -0.624, "cohesive energy": 2.97}, "minus_measured": {"formation energy": 0.033, "cohesive energy": 0.11}, "volume_above_measured_percent": -1.9}, {"method": "r²SCAN", "program": "ABINIT 10.8.3", "notes": ["With this program's PAW files, the formation energies of some oxides, nitrides and fluorides lay 0.04 to 0.07 eV per atom from another program's in tests."], "values": {"formation energy": -0.578}, "minus_measured": {"formation energy": 0.079}, "volume_above_measured_percent": -1.7}, {"method": "r²SCAN+D3", "program": "our DFT code", "values": {"formation energy": -0.687}, "minus_measured": {"formation energy": -0.03}, "volume_above_measured_percent": -4.7, "vCPU_hours": 0.2, "longest_run": "Our DFT code, r²SCAN+D3 single point (24 atoms, 144 k-points): 34 s on 4 vCPUs (Intel Xeon)"}, {"method": "r²SCAN+D4", "program": "our DFT code", "values": {"formation energy": -0.691}, "minus_measured": {"formation energy": -0.034}, "volume_above_measured_percent": -4.1, "vCPU_hours": 0.19, "longest_run": "Our DFT code, r²SCAN+D4 single point (24 atoms, 144 k-points): 34 s on 4 vCPUs (Intel Xeon)"}, {"method": "r²SCAN+rVV10", "program": "our DFT code", "values": {"formation energy": -0.706, "cohesive energy": 3.09}, "minus_measured": {"formation energy": -0.049, "cohesive energy": 0.23}, "volume_above_measured_percent": -5.3, "vCPU_hours": 0.31, "longest_run": "Our DFT code, r²SCAN+rVV10 single point with band energies (24 atoms, 36 k-points, bands at 69 k-points): 27 s on 16 vCPUs (Intel Xeon)"}, {"method": "SCAN", "program": "VASP 6.6.1", "values": {"formation energy": -0.653}, "minus_measured": {"formation energy": 0.004}, "volume_above_measured_percent": -3.5}], "hybrid functionals": [{"method": "B3LYP", "program": "our DFT code", "values": {"formation energy": -0.494}, "minus_measured": {"formation energy": 0.163}, "volume_above_measured_percent": 3.9, "vCPU_hours": 0.71, "longest_run": "Our DFT code, B3LYP relaxation (24 atoms, 18 k-points, 6 steps): 57 s on 16 vCPUs (AMD EPYC)"}, {"method": "HSE06", "program": "our DFT code", "values": {"formation energy": -0.557}, "minus_measured": {"formation energy": 0.1}, "volume_above_measured_percent": 1.8, "vCPU_hours": 0.74, "longest_run": "Our DFT code, HSE06 relaxation (24 atoms, 18 k-points, 7 steps): 84 s on 16 vCPUs (Intel Xeon)"}, {"method": "HSE06", "program": "VASP 6.6.1", "values": {"formation energy": -0.56}, "minus_measured": {"formation energy": 0.097}, "volume_above_measured_percent": 1.7}, {"method": "HSE06+D3", "program": "our DFT code", "values": {"formation energy": -0.629}, "minus_measured": {"formation energy": 0.028}, "volume_above_measured_percent": -4.1, "vCPU_hours": 0.66, "longest_run": "Our DFT code, HSE06+D3 relaxation (24 atoms, 18 k-points, 6 steps): 41 s on 16 vCPUs (AMD EPYC)"}, {"method": "HSEsol", "program": "our DFT code", "values": {"formation energy": -0.659}, "minus_measured": {"formation energy": -0.002}, "volume_above_measured_percent": -2.8, "vCPU_hours": 1.5, "longest_run": "Our DFT code, HSEsol relaxation (24 atoms, 18 k-points, 7 steps): 4.0 min on 16 vCPUs (AMD EPYC)"}, {"method": "PBE0", "program": "our DFT code", "values": {"formation energy": -0.559}, "minus_measured": {"formation energy": 0.098}, "volume_above_measured_percent": 1.7, "vCPU_hours": 0.61, "longest_run": "Our DFT code, PBE0 relaxation (24 atoms, 18 k-points, 9 steps): 63 s on 16 vCPUs (Intel Xeon)"}, {"method": "r²SCAN0", "program": "our DFT code", "values": {"formation energy": -0.623}, "minus_measured": {"formation energy": 0.034}, "volume_above_measured_percent": -3.9, "vCPU_hours": 0.84, "longest_run": "Our DFT code, r²SCAN0 relaxation (24 atoms, 18 k-points, 7 steps): 95 s on 16 vCPUs (Intel Xeon)"}, {"method": "r²SCANh", "program": "our DFT code", "values": {"formation energy": -0.635}, "minus_measured": {"formation energy": 0.022}, "volume_above_measured_percent": -2.8, "vCPU_hours": 0.83, "longest_run": "Our DFT code, r²SCANh relaxation (24 atoms, 18 k-points, 6 steps): 83 s on 16 vCPUs (Intel Xeon)"}], "the RPA": [{"method": "RPA", "program": "VASP 6.6.1", "structure_from": "r²SCAN", "uncertainty_of_the_calculation": {"formation energy": 0.03, "cohesive energy": 0.05}, "notes": ["The RPA's orbitals, r²SCAN's and not PBEsol's, were chosen here partly because they matched measured energies and volumes slightly better, in tests that may have included this crystal."], "values": {"formation energy": -0.55, "cohesive energy": 2.62}, "minus_measured": {"formation energy": 0.11, "cohesive energy": -0.24}}], "quantum Monte Carlo and coupled clusters": [{"method": "diffusion Monte Carlo", "program": "QMCPACK 4.4.0; Quantum ESPRESSO 7.5", "structure_from": "r²SCAN", "uncertainty_of_the_calculation": {"cohesive energy": 0.07}, "values": {"cohesive energy": 2.84}, "minus_measured": {"cohesive energy": -0.02}, "notes_on_the_results": {"notes": ["The walks' statistics alone give an error of 0.027. In our tests this set-up bound two salts with bonds of Cl to O too weakly, by 0.08 eV per atom, and bonds of Cl to F may be alike, so the cohesive energy of LiClO₄ may be too low by about that much."]}}]}, "without_a_value": [{"methods": ["AM05 in VASP"], "why": "It ran, and gave no value of this that we count. Its report says: Elemental Cl couldn't be calculated in AM05, so there is no formation energy."}, {"methods": ["revTPSS in VASP"], "why": "Our set-up doesn't run it."}, {"methods": ["r²SCAN-L in VASP"], "why": "Our set-up doesn't run it."}, {"methods": ["OFR2 in VASP"], "why": "Our set-up doesn't run it."}, {"methods": ["AFQMC on cohesion, on r²SCAN in our DFT code"], "why": "Our set-up doesn't run it: Its cell has over 96 electrons to be walked, which is too many for the memory that a run is given here, in the larger basis that a cohesive energy needs."}]}